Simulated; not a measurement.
{"formula": "Ba", "space_group": "Im-3m", "property": "cell", "units": {"volume": "Å³ per atom", "a": "Å"}, "notes": ["The measured volume is a single paper's, mostly at room temperature, and other papers' can differ from it by 1 or 2%.", "A calculated cell leaves out zero-point and thermal expansion, unless its method names them.", "The starting structure is a measured one from the Crystallography Open Database, with 1 atom in the primitive cell.", "A method without structure_from relaxed the crystal itself. Its time sums all of its runs on this crystal, with any search of magnetic orders. A method with structure_from starts from that ground state, whose runs its time leaves out, and so does one with relaxed_again_from, which then relaxes the crystal by its own method. Runs on elements and free atoms, which many crystals share, are mostly left out too. Machines differ, so like runs' times can differ severalfold. K-points are counted before symmetry."], "measured": [{"quantity": "volume", "value": 63.44, "conditions": "at 300 K", "source": "Wyckoff, Crystal Structures, volume 1, 1963; COD 9008529"}, {"quantity": "a", "value": 5.025, "conditions": "at 300 K", "source": "Wyckoff, Crystal Structures, volume 1, 1963; COD 9008529"}], "calculated": {"the local density approximation": [{"method": "LDA", "program": "our DFT code", "values": {"volume": 53.82, "a": 4.757}, "minus_measured": {"volume": -9.62, "a": -0.268}, "volume_above_measured_percent": -15.2, "vCPU_hours": 0.012, "longest_run": "Our DFT code, LDA relaxation (1 atom, 12×12×12 k-mesh, 6 steps): 5 s on 4 vCPUs (AMD EPYC)"}], "GGAs": [{"method": "AM05", "program": "VASP 6.6.1", "values": {"volume": 61.04, "a": 4.961}, "minus_measured": {"volume": -2.4, "a": -0.064}, "volume_above_measured_percent": -3.8}, {"method": "BLYP", "program": "our DFT code", "values": {"volume": 66.4, "a": 5.102}, "minus_measured": {"volume": 2.96, "a": 0.077}, "volume_above_measured_percent": 4.7, "vCPU_hours": 0.012, "longest_run": "Our DFT code, BLYP relaxation (1 atom, 15×15×15 k-mesh, 4 steps): 5 s on 4 vCPUs (AMD EPYC)"}, {"method": "PBE", "program": "our DFT code", "values": {"volume": 63.21, "a": 5.019}, "minus_measured": {"volume": -0.23, "a": -0.006}, "volume_above_measured_percent": -0.4, "vCPU_hours": 0.01, "longest_run": "Our DFT code, PBE relaxation (1 atom, 15×15×15 k-mesh, 4 steps): 4 s on 4 vCPUs (AMD EPYC)"}, {"method": "PBEsol", "program": "our DFT code", "values": {"volume": 58.13, "a": 4.881}, "minus_measured": {"volume": -5.31, "a": -0.144}, "volume_above_measured_percent": -8.4, "vCPU_hours": 0.014, "longest_run": "Our DFT code, PBEsol relaxation (1 atom, 12×12×12 k-mesh, 5 steps): 7 s on 4 vCPUs (Intel Xeon)"}, {"method": "revPBE", "program": "our DFT code", "values": {"volume": 67.05, "a": 5.118}, "minus_measured": {"volume": 3.61, "a": 0.093}, "volume_above_measured_percent": 5.7, "vCPU_hours": 0.016, "longest_run": "Our DFT code, revPBE relaxation (1 atom, 12×12×12 k-mesh, 5 steps): 7 s on 4 vCPUs (Intel Xeon)"}, {"method": "RPBE", "program": "our DFT code", "values": {"volume": 68.42, "a": 5.153}, "minus_measured": {"volume": 4.98, "a": 0.128}, "volume_above_measured_percent": 7.8, "vCPU_hours": 0.013, "longest_run": "Our DFT code, RPBE relaxation (1 atom, 12×12×12 k-mesh, 5 steps): 5 s on 4 vCPUs (AMD EPYC)"}, {"method": "PBEsol, at 300 K with vibrations, on the crystal relaxed again in that", "program": "Our DFT code; the learned potential PET-OMAD; the learned potential PET-MAD; the learned potential PET-OMat", "relaxed_again_from": "r²SCAN", "calculation": "quasi-harmonic phonons", "notes": ["Learned potentials only chose its wavevectors and screened its stability."], "caution": "Some of these results are doubtful; see the notes after them.", "values": {"volume": 59.08}, "details": {"volume": "and 58.13 without them"}, "minus_measured": {"volume": -4.36}, "vCPU_hours": 1.8, "longest_run": "Our DFT code, PBEsol single point (12 atoms, 48 k-points): 74 s on 4 vCPUs (Intel Xeon)", "notes_on_the_results": {"notes": ["In PBEsol the crystal relaxed again to a volume 11% smaller than its ground state's. So a difference from a value for the ground state's structure may be partly the structure's."]}}], "GGAs with dispersion forces": [{"method": "BEEF-vdW", "program": "VASP 6.6.1", "values": {"volume": 62.43, "a": 4.998}, "minus_measured": {"volume": -1.01, "a": -0.027}, "volume_above_measured_percent": -1.6}, {"method": "optB86b-vdW", "program": "VASP 6.6.1", "values": {"volume": 58.56, "a": 4.893}, "minus_measured": {"volume": -4.88, "a": -0.132}, "volume_above_measured_percent": -7.7}, {"method": "optB88-vdW", "program": "VASP 6.6.1", "values": {"volume": 58.92, "a": 4.903}, "minus_measured": {"volume": -4.52, "a": -0.122}, "volume_above_measured_percent": -7.1}, {"method": "PBE+D3", "program": "our DFT code", "values": {"volume": 59.64, "a": 4.923}, "minus_measured": {"volume": -3.8, "a": -0.102}, "volume_above_measured_percent": -6.0, "vCPU_hours": 0.012, "longest_run": "Our DFT code, PBE+D3 relaxation (1 atom, 16×16×16 k-mesh, 4 steps): 4 s on 4 vCPUs (AMD EPYC)"}, {"method": "rev-vdW-DF2", "program": "VASP 6.6.1", "values": {"volume": 59.22, "a": 4.911}, "minus_measured": {"volume": -4.22, "a": -0.114}, "volume_above_measured_percent": -6.7}, {"method": "revPBE+D3", "program": "our DFT code", "values": {"volume": 60.79, "a": 4.954}, "minus_measured": {"volume": -2.65, "a": -0.071}, "volume_above_measured_percent": -4.2, "vCPU_hours": 0.016, "longest_run": "Our DFT code, revPBE+D3 relaxation (1 atom, 12×12×12 k-mesh, 5 steps): 5 s on 4 vCPUs (AMD EPYC)"}, {"method": "rVV10", "program": "VASP 6.6.1", "values": {"volume": 59.84, "a": 4.928}, "minus_measured": {"volume": -3.6, "a": -0.097}, "volume_above_measured_percent": -5.7}, {"method": "vdW-DF-cx", "program": "VASP 6.6.1", "values": {"volume": 57.8, "a": 4.871}, "minus_measured": {"volume": -5.64, "a": -0.154}, "volume_above_measured_percent": -8.9}, {"method": "vdW-DF2", "program": "VASP 6.6.1", "values": {"volume": 64.25, "a": 5.046}, "minus_measured": {"volume": 0.81, "a": 0.021}, "volume_above_measured_percent": 1.3}, {"method": "vdW-DF3-opt2", "program": "VASP 6.6.1", "values": {"volume": 58.53, "a": 4.892}, "minus_measured": {"volume": -4.91, "a": -0.133}, "volume_above_measured_percent": -7.7}], "meta-GGAs": [{"method": "LAK", "program": "VASP 6.6.1", "values": {"volume": 68.61, "a": 5.158}, "minus_measured": {"volume": 5.17, "a": 0.133}, "volume_above_measured_percent": 8.1}, {"method": "MS2", "program": "VASP 6.6.1", "values": {"volume": 63.65, "a": 5.03}, "minus_measured": {"volume": 0.21, "a": 0.005}, "volume_above_measured_percent": 0.3}, {"method": "revTPSS", "program": "VASP 6.6.1", "values": {"volume": 61.63, "a": 4.977}, "minus_measured": {"volume": -1.81, "a": -0.048}, "volume_above_measured_percent": -2.9}, {"method": "r²SCAN", "program": "our DFT code", "values": {"volume": 65.05, "a": 5.067}, "minus_measured": {"volume": 1.61, "a": 0.042}, "volume_above_measured_percent": 2.5, "vCPU_hours": 0.029, "longest_run": "Our DFT code, r²SCAN relaxation (1 atom, 12×12×12 k-mesh, 6 steps): 10 s on 4 vCPUs (Intel Xeon)"}, {"method": "r²SCAN", "program": "VASP 6.6.1", "values": {"volume": 65.2, "a": 5.071}, "minus_measured": {"volume": 1.76, "a": 0.046}, "volume_above_measured_percent": 2.8}, {"method": "r²SCAN+D3", "program": "our DFT code", "values": {"volume": 63.2, "a": 5.019}, "minus_measured": {"volume": -0.24, "a": -0.006}, "volume_above_measured_percent": -0.4, "vCPU_hours": 0.018, "longest_run": "Our DFT code, r²SCAN+D3 relaxation (1 atom, 12×12×12 k-mesh, 4 steps): 6 s on 4 vCPUs (AMD EPYC)"}, {"method": "r²SCAN+D4", "program": "our DFT code", "values": {"volume": 64.22, "a": 5.045}, "minus_measured": {"volume": 0.78, "a": 0.02}, "volume_above_measured_percent": 1.2, "vCPU_hours": 0.016, "longest_run": "Our DFT code, r²SCAN+D4 relaxation (1 atom, 12×12×12 k-mesh, 4 steps): 5 s on 4 vCPUs (AMD EPYC)"}, {"method": "r²SCAN+rVV10", "program": "our DFT code", "values": {"volume": 62.73, "a": 5.006}, "minus_measured": {"volume": -0.71, "a": -0.019}, "volume_above_measured_percent": -1.1, "vCPU_hours": 0.021, "longest_run": "Our DFT code, r²SCAN+rVV10 relaxation (1 atom, 12×12×12 k-mesh, 4 steps): 7 s on 4 vCPUs (AMD EPYC)"}, {"method": "SCAN", "program": "VASP 6.6.1", "values": {"volume": 64.58, "a": 5.055}, "minus_measured": {"volume": 1.14, "a": 0.03}, "volume_above_measured_percent": 1.8}, {"method": "r²SCAN, at 300 K with vibrations", "program": "Our DFT code; the learned potential PET-OMAD; the learned potential PET-MAD; the learned potential PET-OMat", "structure_from": "r²SCAN", "calculation": "quasi-harmonic phonons", "notes": ["Learned potentials only chose its wavevectors and screened its stability."], "values": {"volume": 66.21}, "details": {"volume": "and 65.05 without them"}, "minus_measured": {"volume": 2.77}, "vCPU_hours": 4.3, "longest_run": "Our DFT code, r²SCAN single point (6 atoms, 80 k-points): 71 s on 4 vCPUs (Intel Xeon)"}], "hybrid functionals": [{"method": "B3LYP", "program": "our DFT code", "values": {"volume": 68.46, "a": 5.154}, "minus_measured": {"volume": 5.02, "a": 0.129}, "volume_above_measured_percent": 7.9, "vCPU_hours": 0.3, "longest_run": "Our DFT code, B3LYP relaxation (1 atom, 9×9×9 k-mesh, 5 steps): 61 s on 16 vCPUs (AMD EPYC)"}, {"method": "HSE06", "program": "our DFT code", "values": {"volume": 67.02, "a": 5.118}, "minus_measured": {"volume": 3.58, "a": 0.093}, "volume_above_measured_percent": 5.6, "vCPU_hours": 0.21, "longest_run": "Our DFT code, HSE06 relaxation (1 atom, 9×9×9 k-mesh, 4 steps): 41 s on 16 vCPUs (AMD EPYC)"}, {"method": "HSE06+D3", "program": "our DFT code", "values": {"volume": 60.61, "a": 4.949}, "minus_measured": {"volume": -2.83, "a": -0.076}, "volume_above_measured_percent": -4.5, "vCPU_hours": 0.26, "longest_run": "Our DFT code, HSE06+D3 relaxation (1 atom, 9×9×9 k-mesh, 4 steps): 54 s on 16 vCPUs (Intel Xeon)"}, {"method": "HSEsol", "program": "our DFT code", "values": {"volume": 63.03, "a": 5.014}, "minus_measured": {"volume": -0.41, "a": -0.011}, "volume_above_measured_percent": -0.6, "vCPU_hours": 0.28, "longest_run": "Our DFT code, HSEsol relaxation (1 atom, 9×9×9 k-mesh, 4 steps): 56 s on 16 vCPUs (AMD EPYC)"}, {"method": "PBE0", "program": "our DFT code", "values": {"volume": 67.16, "a": 5.121}, "minus_measured": {"volume": 3.72, "a": 0.096}, "volume_above_measured_percent": 5.9, "vCPU_hours": 0.29, "longest_run": "Our DFT code, PBE0 relaxation (1 atom, 9×9×9 k-mesh, 4 steps): 58 s on 16 vCPUs (Intel Xeon)"}, {"method": "r²SCAN0", "program": "our DFT code", "values": {"volume": 67.87, "a": 5.139}, "minus_measured": {"volume": 4.43, "a": 0.114}, "volume_above_measured_percent": 7.0, "vCPU_hours": 0.25, "longest_run": "Our DFT code, r²SCAN0 relaxation (1 atom, 9×9×9 k-mesh, 5 steps): 51 s on 16 vCPUs (AMD EPYC)"}, {"method": "r²SCANh", "program": "our DFT code", "values": {"volume": 66.6, "a": 5.107}, "minus_measured": {"volume": 3.16, "a": 0.082}, "volume_above_measured_percent": 5.0, "vCPU_hours": 0.25, "longest_run": "Our DFT code, r²SCANh relaxation (1 atom, 9×9×9 k-mesh, 4 steps): 50 s on 16 vCPUs (Intel Xeon)"}]}, "without_a_value": [{"methods": ["OFR2 in VASP"], "why": "Our set-up doesn't run it."}, {"methods": ["AFQMC on the volume, on r²SCAN in our DFT code"], "why": "Our set-up doesn't run it: As it's set up here, AFQMC walks closed shells at one k-point, so it takes only an insulator without moments, and this crystal isn't one."}]}